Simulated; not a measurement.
{"formula": "Ce7Ni3", "space_group": "P6_3mc", "property": "magnetic order and moments", "units": {}, "notes": ["A real order can be non-collinear, or repeat over a longer distance than any of the few arrangements that are calculated.", "A calculated order is given here only by its sort, so an antiferromagnetic one may have another pattern than the measured one.", "The measured volume is a single paper's, mostly at room temperature, and other papers' can differ from it by 1 or 2%.", "The starting structure is a measured one from the Crystallography Open Database, with 20 atoms in the primitive cell.", "Each ground state has the lowest of a few collinear magnetic orders, which needn't be the real crystal's.", "A method without structure_from relaxed the crystal itself. Its time sums all of its runs on this crystal, with any search of magnetic orders. A method with structure_from starts from that ground state, whose runs its time leaves out, and so does one with relaxed_again_from, which then relaxes the crystal by its own method. Runs on elements and free atoms, which many crystals share, are mostly left out too. Machines differ, so like runs' times can differ severalfold. K-points are counted before symmetry."], "caution": "Some of these results are doubtful; see the notes after them.", "measured": [{"quantity": "magnetic order of Ce", "value": "antiferromagnetic", "conditions": "of the Ce moments, down to 0.35 K, by AC magnetic susceptibility, on a polycrystal", "source": "Umeo, thesis, 1996"}], "calculated": {"the local density approximation": [{"method": "LDA, among collinear orders", "program": "our DFT code", "caution": "Some of these results are doubtful; see the notes after them.", "values": {"magnetic order of Ce": "none"}, "volume_above_measured_percent": -21.8, "vCPU_hours": 11, "longest_run": "Our DFT code, LDA single point (20 atoms, 36 k-points, spin-polarised): 8.3 min on 4 vCPUs (Intel Xeon)"}], "GGAs": [{"method": "AM05, among collinear orders", "program": "VASP 6.6.1", "values": {"magnetic order of Ce": "none"}, "volume_above_measured_percent": -18.4}, {"method": "BLYP, among collinear orders", "program": "our DFT code", "qualified_as": {"magnetic order of Ce": "undecided"}, "values": {"magnetic order of Ce": "ferromagnetic"}, "volume_above_measured_percent": -2.3, "vCPU_hours": 482, "longest_run": "Our DFT code, BLYP single point (20 atoms, 96 k-points, spin-polarised, light settings): 31 min on 32 vCPUs (Intel Xeon)"}, {"method": "PBE, among collinear orders", "program": "our DFT code", "values": {"magnetic order of Ce": "none"}, "volume_above_measured_percent": -12.1, "vCPU_hours": 27, "longest_run": "Our DFT code, PBE single point (20 atoms, 96 k-points, spin-polarised, light settings): 15 min on 32 vCPUs (Intel Xeon)"}, {"method": "PBEsol, among collinear orders", "program": "our DFT code", "caution": "Some of these results are doubtful; see the notes after them.", "values": {"magnetic order of Ce": "none"}, "volume_above_measured_percent": -18.7, "vCPU_hours": 13, "longest_run": "Our DFT code, PBEsol single point (20 atoms, 96 k-points, spin-polarised, light settings): 8.4 min on 4 vCPUs (AMD EPYC)"}, {"method": "revPBE, among collinear orders", "program": "our DFT code", "qualified_as": {"magnetic order of Ce": "undecided"}, "values": {"magnetic order of Ce": "ferromagnetic"}, "volume_above_measured_percent": -9.5, "vCPU_hours": 244, "longest_run": "Our DFT code, revPBE single point, with its SCF unconverged (20 atoms, 200 k-points, spin-polarised): 37 min on 16 vCPUs (Intel Xeon)"}, {"method": "RPBE, among collinear orders", "program": "our DFT code", "qualified_as": {"magnetic order of Ce": "undecided"}, "values": {"magnetic order of Ce": "ferromagnetic"}, "volume_above_measured_percent": -7.4, "vCPU_hours": 402, "longest_run": "Our DFT code, RPBE single point (20 atoms, 96 k-points, spin-polarised, light settings): 57 min on 32 vCPUs (Intel Xeon)"}], "GGAs with dispersion forces": [{"method": "PBE+D3, among collinear orders", "program": "our DFT code", "caution": "Some of these results are doubtful; see the notes after them.", "values": {"magnetic order of Ce": "none"}, "volume_above_measured_percent": -17.5, "vCPU_hours": 13, "longest_run": "Our DFT code, PBE+D3 single point (20 atoms, 96 k-points, spin-polarised, light settings): 12 min on 4 vCPUs (AMD EPYC)"}, {"method": "rev-vdW-DF2, among collinear orders", "program": "VASP 6.6.1", "qualified_as": {"magnetic order of Ce": "undecided"}, "values": {"magnetic order of Ce": "none"}, "volume_above_measured_percent": -15.2}, {"method": "revPBE+D3, among collinear orders", "program": "our DFT code", "caution": "Some of these results are doubtful; see the notes after them.", "values": {"magnetic order of Ce": "none"}, "volume_above_measured_percent": -19.2, "vCPU_hours": 17, "longest_run": "Our DFT code, revPBE+D3 single point (20 atoms, 96 k-points, spin-polarised, light settings): 13 min on 16 vCPUs (Intel Xeon)"}, {"method": "rVV10, among collinear orders", "program": "VASP 6.6.1", "qualified_as": {"magnetic order of Ce": "undecided"}, "values": {"magnetic order of Ce": "ferromagnetic"}, "volume_above_measured_percent": -8.5}, {"method": "vdW-DF-cx, among collinear orders", "program": "VASP 6.6.1", "caution": "Some of these results are doubtful; see the notes after them.", "values": {"magnetic order of Ce": "none"}, "volume_above_measured_percent": -17.6}, {"method": "vdW-DF3-opt2, among collinear orders", "program": "VASP 6.6.1", "qualified_as": {"magnetic order of Ce": "undecided"}, "values": {"magnetic order of Ce": "none"}, "volume_above_measured_percent": -15.6}], "meta-GGAs": [{"method": "r²SCAN+D3, among collinear orders", "program": "our DFT code", "qualified_as": {"magnetic order of Ce": "undecided"}, "caution": "Some of these results are doubtful; see the notes after them.", "values": {"magnetic order of Ce": "antiferromagnetic"}, "volume_above_measured_percent": -16.8, "vCPU_hours": 151, "longest_run": "Our DFT code, r²SCAN+D3 single point with band energies (40 atoms, 135 k-points, bands at 66 k-points, spin-polarised): 70 min on 16 vCPUs (Intel Xeon)"}, {"method": "r²SCAN+D4, among collinear orders", "program": "our DFT code", "qualified_as": {"magnetic order of Ce": "undecided"}, "values": {"magnetic order of Ce": "antiferromagnetic"}, "volume_above_measured_percent": -9.8, "vCPU_hours": 1079, "longest_run": "Our DFT code, r²SCAN+D4 relaxation (20 atoms, 112 k-points, spin-polarised, 11 steps): 2.5 h on 16 vCPUs (Intel Xeon)"}, {"method": "r²SCAN+rVV10, among collinear orders", "program": "our DFT code", "qualified_as": {"magnetic order of Ce": "undecided"}, "caution": "Some of these results are doubtful; see the notes after them.", "values": {"magnetic order of Ce": "antiferromagnetic"}, "volume_above_measured_percent": -16.5, "vCPU_hours": 127, "longest_run": "Our DFT code, r²SCAN+rVV10 relaxation (20 atoms, 45 k-points, spin-polarised, 7 steps): 63 min on 16 vCPUs (Intel Xeon)"}, {"method": "r²SCAN, among collinear orders", "program": "our DFT code", "qualified_as": {"magnetic order of Ce": "undecided"}, "values": {"magnetic order of Ce": "antiferromagnetic"}, "volume_above_measured_percent": -8.6, "vCPU_hours": 904, "longest_run": "Our DFT code, r²SCAN relaxation (20 atoms, 175 k-points, spin-polarised, 11 steps): 2.0 h on 32 vCPUs (AMD EPYC)"}], "hybrid functionals": [{"method": "HSE06, among a few collinear orders from r²SCAN's search", "program": "our DFT code", "qualified_as": {"magnetic order of Ce": "its energy against the other sort of order wasn't established"}, "values": {"magnetic order of Ce": "ferromagnetic"}, "volume_above_measured_percent": 2.8, "vCPU_hours": 1647, "longest_run": "Our DFT code, HSE06 relaxation (20 atoms, 36 k-points, spin-polarised, 8 steps): 7.6 h on 32 vCPUs (Intel Xeon)"}, {"method": "HSEsol, among a few collinear orders from r²SCAN's search", "program": "Our DFT code and perhaps", "qualified_as": {"magnetic order of Ce": "its energy against the other sort of order wasn't established"}, "values": {"magnetic order of Ce": "ferromagnetic"}, "volume_above_measured_percent": -2.3, "vCPU_hours": 1667, "longest_run": "Our DFT code, HSEsol relaxation, unfinished (20 atoms, 36 k-points, spin-polarised): 10 h on 32 vCPUs (Intel Xeon)"}]}, "without_a_value": [{"methods": ["BEEF-vdW in VASP", "vdW-DF2 in VASP", "optB86b-vdW in VASP", "HSE06+D3 in our DFT code", "PBE0 in our DFT code", "B3LYP in our DFT code", "r²SCANh in our DFT code", "r²SCAN0 in our DFT code"], "why": "It gave no result. The electrons did not reach self-consistency."}, {"methods": ["optB88-vdW in VASP"], "why": "It gave no result. The electrons settled in another state when the bands were calculated."}, {"methods": ["LAK in VASP", "r²SCAN in VASP", "revTPSS in VASP", "MS2 in VASP", "OFR2 in VASP"], "why": "It gave no result. It was stopped before it finished."}, {"methods": ["PBE+U in our DFT code"], "why": "Our set-up doesn't run it: PBE+U's Hubbard U and elements' energies were fitted to oxides, and don't hold in an alloy."}, {"methods": ["SCAN in VASP"], "why": "Our set-up doesn't run it."}], "notes_on_the_results": {"notes_on_several_methods": [{"methods": ["LDA, among collinear orders", "PBEsol, among collinear orders", "PBE+D3, among collinear orders", "revPBE+D3, among collinear orders", "vdW-DF-cx, among collinear orders", "r²SCAN+D3, among collinear orders", "r²SCAN+rVV10, among collinear orders"], "note": "Its relaxation moved far from the starting structure, so its bonding may differ from the real crystal's."}]}}